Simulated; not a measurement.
{"formula": "MgO", "space_group": "Fm-3m", "property": "formation and cohesive energy", "units": {"formation energy": "eV per atom", "cohesive energy": "eV per atom"}, "notes": ["A measured enthalpy of formation is usually for about 298 K, and from the elements in their standard states. It includes zero-point motion and the heat that the compound and its elements take up from 0 K, which a calculated formation energy leaves out.", "A measured cohesive energy includes spin–orbit coupling, which usually lowers it, and which matters only with heavier elements. Zero-point motion, which a calculated one leaves out, lowers it too, unless that has been taken out.", "The measured volume is a single paper's, mostly at room temperature, and other papers' can differ from it by 1 or 2%.", "The starting structure is a measured one from the Crystallography Open Database, with 2 atoms in the primitive cell.", "A method without structure_from relaxed the crystal itself. Its time sums all of its runs on this crystal, with any search of magnetic orders. A method with structure_from starts from that ground state, whose runs its time leaves out, and so does one with relaxed_again_from, which then relaxes the crystal by its own method. Runs on elements and free atoms, which many crystals share, are mostly left out too. Machines differ, so like runs' times can differ severalfold. K-points are counted before symmetry."], "measured": [{"quantity": "enthalpy of formation", "value": -3.118, "conditions": "at room temperature, taken here to be of the form with space group Fm-3m", "source": "quoted by Friedrich et al., arXiv:1811.08952, 2018"}, {"quantity": "cohesive energy", "value": 5.2, "conditions": "with the zero-point energy taken out", "source": "quoted by Jana and Śmiga, arXiv:2611.38481, 2026"}], "calculated": {"learned potentials": [{"method": "MACE-MPA-0 (a learned potential that was trained on PBE), at its own relaxed structure and not DFT's", "program": "UPET 0.3.1; MACE 0.3.16; ASE 3.30", "values": {"formation energy": -2.657}, "minus_measured": {"formation energy": 0.461}, "vCPU_hours": 0.22, "longest_run": "The learned potentials MACE-MPA-0, PET-MAD, PET-OMat and PET-OMATPES, relaxation in each (8 atoms): 48 s on 4 vCPUs (AMD EPYC)", "time_is_shared_with": ["PET-MAD", "PET-OMATPES", "PET-OMat"]}, {"method": "PET-MAD (a learned potential that was trained on r²SCAN), at its own relaxed structure and not DFT's", "program": "UPET 0.3.1; MACE 0.3.16; ASE 3.30", "values": {"formation energy": -2.985}, "minus_measured": {"formation energy": 0.133}, "vCPU_hours": 0.22, "longest_run": "The learned potentials MACE-MPA-0, PET-MAD, PET-OMat and PET-OMATPES, relaxation in each (8 atoms): 48 s on 4 vCPUs (AMD EPYC)", "time_is_shared_with": ["PET-OMATPES", "PET-OMat", "MACE-MPA-0"]}, {"method": "PET-OMat (a learned potential that was trained on PBE), at its own relaxed structure and not DFT's", "program": "UPET 0.3.1; MACE 0.3.16; ASE 3.30", "values": {"formation energy": -2.698}, "minus_measured": {"formation energy": 0.42}, "vCPU_hours": 0.22, "longest_run": "The learned potentials MACE-MPA-0, PET-MAD, PET-OMat and PET-OMATPES, relaxation in each (8 atoms): 48 s on 4 vCPUs (AMD EPYC)", "time_is_shared_with": ["PET-MAD", "PET-OMATPES", "MACE-MPA-0"]}, {"method": "PET-OMATPES (a learned potential that was trained on r²SCAN), at its own relaxed structure and not DFT's", "program": "UPET 0.3.1; MACE 0.3.16; ASE 3.30", "values": {"formation energy": -2.974}, "minus_measured": {"formation energy": 0.144}, "vCPU_hours": 0.22, "longest_run": "The learned potentials MACE-MPA-0, PET-MAD, PET-OMat and PET-OMATPES, relaxation in each (8 atoms): 48 s on 4 vCPUs (AMD EPYC)", "time_is_shared_with": ["PET-MAD", "PET-OMat", "MACE-MPA-0"]}], "the local density approximation": [{"method": "LDA", "program": "our DFT code", "notes": ["Its PAW files were made for PBE, and in tests two programs' LDA formation energies typically differed by 0.01 eV per atom, and by 0.02 in oxides."], "values": {"formation energy": -3.054}, "minus_measured": {"formation energy": 0.064}, "volume_above_measured_percent": -3.7, "vCPU_hours": 0.0089, "longest_run": "Our DFT code, LDA relaxation (2 atoms, 8×8×8 k-mesh, 6 steps): 2 s on 4 vCPUs (Intel Xeon)"}], "GGAs": [{"method": "BLYP", "program": "our DFT code", "values": {"formation energy": -2.883}, "minus_measured": {"formation energy": 0.235}, "volume_above_measured_percent": 4.4, "vCPU_hours": 0.017, "longest_run": "Our DFT code, BLYP relaxation (2 atoms, 8×8×8 k-mesh, 5 steps): 6 s on 4 vCPUs (Intel Xeon)"}, {"method": "PBE", "program": "VASP 6.6.1", "values": {"formation energy": -2.682}, "minus_measured": {"formation energy": 0.436}, "volume_above_measured_percent": 3.0}, {"method": "PBE", "program": "our DFT code", "values": {"formation energy": -2.683}, "minus_measured": {"formation energy": 0.435}, "volume_above_measured_percent": 3.0, "vCPU_hours": 0.017, "longest_run": "Our DFT code, PBE single point (2 atoms, 8×8×8 k-mesh, spin-polarised): 5 s on 4 vCPUs (Intel Xeon)"}, {"method": "PBEsol", "program": "our DFT code", "values": {"formation energy": -2.767}, "minus_measured": {"formation energy": 0.351}, "volume_above_measured_percent": 0.2, "vCPU_hours": 0.0078, "longest_run": "Our DFT code, PBEsol single point with band energies (2 atoms, 8×8×8 k-mesh, bands at 2 k-points): 3 s on 4 vCPUs (Intel Xeon)"}, {"method": "PBEsol", "program": "VASP 6.6.1", "values": {"formation energy": -2.77}, "minus_measured": {"formation energy": 0.348}, "volume_above_measured_percent": 0.3}, {"method": "revPBE", "program": "our DFT code", "values": {"formation energy": -2.528}, "minus_measured": {"formation energy": 0.59}, "volume_above_measured_percent": 5.6, "vCPU_hours": 0.013, "longest_run": "Our DFT code, revPBE relaxation (2 atoms, 8×8×8 k-mesh, 5 steps): 6 s on 4 vCPUs (Intel Xeon)"}, {"method": "RPBE", "program": "our DFT code", "values": {"formation energy": -2.509}, "minus_measured": {"formation energy": 0.609}, "volume_above_measured_percent": 6.3, "vCPU_hours": 0.016, "longest_run": "Our DFT code, RPBE relaxation (2 atoms, 8×8×8 k-mesh, 7 steps): 7 s on 4 vCPUs (Intel Xeon)"}], "GGAs with dispersion forces": [{"method": "BEEF-vdW", "program": "VASP 6.6.1", "values": {"formation energy": -2.745}, "minus_measured": {"formation energy": 0.373}, "volume_above_measured_percent": 4.5}, {"method": "optB86b-vdW", "program": "VASP 6.6.1", "values": {"formation energy": -2.909}, "minus_measured": {"formation energy": 0.209}, "volume_above_measured_percent": 1.2}, {"method": "optB88-vdW", "program": "VASP 6.6.1", "values": {"formation energy": -3.022}, "minus_measured": {"formation energy": 0.096}, "volume_above_measured_percent": 1.3}, {"method": "PBE+D3", "program": "our DFT code", "values": {"formation energy": -2.824}, "minus_measured": {"formation energy": 0.294}, "volume_above_measured_percent": -0.3, "vCPU_hours": 0.017, "longest_run": "Our DFT code, PBE+D3 single point (2 atoms, 8×8×8 k-mesh, spin-polarised): 6 s on 4 vCPUs (Intel Xeon)"}, {"method": "rev-vdW-DF2", "program": "VASP 6.6.1", "values": {"formation energy": -2.895}, "minus_measured": {"formation energy": 0.223}, "volume_above_measured_percent": 1.3}, {"method": "revPBE+D3", "program": "our DFT code", "values": {"formation energy": -2.804}, "minus_measured": {"formation energy": 0.314}, "volume_above_measured_percent": -1.1, "vCPU_hours": 0.01, "longest_run": "Our DFT code, revPBE+D3 relaxation (2 atoms, 8×8×8 k-mesh, 4 steps): 4 s on 4 vCPUs (Intel Xeon)"}, {"method": "rVV10", "program": "VASP 6.6.1", "values": {"formation energy": -2.922}, "minus_measured": {"formation energy": 0.196}, "volume_above_measured_percent": 3.0}, {"method": "vdW-DF-cx", "program": "VASP 6.6.1", "values": {"formation energy": -2.844}, "minus_measured": {"formation energy": 0.274}, "volume_above_measured_percent": 1.3}, {"method": "vdW-DF2", "program": "VASP 6.6.1", "values": {"formation energy": -3.082}, "minus_measured": {"formation energy": 0.036}, "volume_above_measured_percent": 5.3}, {"method": "vdW-DF3-opt2", "program": "VASP 6.6.1", "values": {"formation energy": -2.927}, "minus_measured": {"formation energy": 0.191}, "volume_above_measured_percent": 0.7}, {"method": "BEEF-vdW, with its ensemble's spread", "program": "VASP 6.6.1", "relaxed_again_from": "r²SCAN", "uncertainty_of_the_calculation": {"formation energy": 0.36}, "values": {"formation energy": -2.745}, "minus_measured": {"formation energy": 0.373}}], "meta-GGAs": [{"method": "LAK", "program": "VASP 6.6.1", "values": {"formation energy": -2.965}, "minus_measured": {"formation energy": 0.153}, "volume_above_measured_percent": -0.7}, {"method": "MS2", "program": "VASP 6.6.1", "values": {"formation energy": -2.813}, "minus_measured": {"formation energy": 0.305}, "volume_above_measured_percent": -1.1}, {"method": "revTPSS", "program": "VASP 6.6.1", "notes": ["In our tests this functional took one or more elements, which it isn't run on, to energies that seem too low by over 0.1 eV per atom. A compound could do the same."], "values": {"formation energy": -2.791}, "minus_measured": {"formation energy": 0.327}, "volume_above_measured_percent": 1.0}, {"method": "r²SCAN", "program": "our DFT code", "values": {"formation energy": -2.973, "cohesive energy": 5.25}, "minus_measured": {"formation energy": 0.145, "cohesive energy": 0.05}, "volume_above_measured_percent": -0.5, "vCPU_hours": 0.0067, "longest_run": "Our DFT code, r²SCAN relaxation (2 atoms, 8×8×8 k-mesh, 4 steps): 2 s on 4 vCPUs (Intel Xeon)"}, {"method": "r²SCAN", "program": "VASP 6.6.1", "values": {"formation energy": -3.001, "cohesive energy": 5.26}, "minus_measured": {"formation energy": 0.117, "cohesive energy": 0.06}, "volume_above_measured_percent": -1.2}, {"method": "r²SCAN", "program": "ABINIT 10.8.3", "notes": ["With this program's PAW files, the formation energies of some oxides, nitrides and fluorides lay 0.04 to 0.07 eV per atom from another program's in tests."], "values": {"formation energy": -2.961}, "minus_measured": {"formation energy": 0.157}, "volume_above_measured_percent": 0.1}, {"method": "r²SCAN+D3", "program": "our DFT code", "values": {"formation energy": -3.044}, "minus_measured": {"formation energy": 0.074}, "volume_above_measured_percent": -2.0, "vCPU_hours": 0.02, "longest_run": "Our DFT code, r²SCAN+D3 relaxation (2 atoms, 8×8×8 k-mesh, 6 steps): 9 s on 4 vCPUs (Intel Xeon)"}, {"method": "r²SCAN+D4", "program": "our DFT code", "values": {"formation energy": -3.025}, "minus_measured": {"formation energy": 0.093}, "volume_above_measured_percent": -1.3, "vCPU_hours": 0.02, "longest_run": "Our DFT code, r²SCAN+D4 relaxation (2 atoms, 8×8×8 k-mesh, 4 steps): 7 s on 4 vCPUs (Intel Xeon)"}, {"method": "r²SCAN+rVV10", "program": "our DFT code", "values": {"formation energy": -3.026, "cohesive energy": 5.36}, "minus_measured": {"formation energy": 0.092, "cohesive energy": 0.16}, "volume_above_measured_percent": -1.2, "vCPU_hours": 0.026, "longest_run": "Our DFT code, r²SCAN+rVV10 relaxation (2 atoms, 8×8×8 k-mesh, 4 steps): 8 s on 4 vCPUs (Intel Xeon)"}, {"method": "SCAN", "program": "VASP 6.6.1", "values": {"formation energy": -3.031}, "minus_measured": {"formation energy": 0.087}, "volume_above_measured_percent": -1.9}], "hybrid functionals": [{"method": "B3LYP", "program": "our DFT code", "values": {"formation energy": -3.022}, "minus_measured": {"formation energy": 0.096}, "volume_above_measured_percent": 0.8, "vCPU_hours": 0.061, "longest_run": "Our DFT code, B3LYP relaxation (2 atoms, 6×6×6 k-mesh, 4 steps): 10 s on 16 vCPUs (Intel Xeon)"}, {"method": "HSE06", "program": "our DFT code", "values": {"formation energy": -2.799}, "minus_measured": {"formation energy": 0.319}, "volume_above_measured_percent": -0.7, "vCPU_hours": 0.098, "longest_run": "Our DFT code, HSE06 relaxation (2 atoms, 6×6×6 k-mesh, 4 steps): 18 s on 16 vCPUs (Intel Xeon)"}, {"method": "HSE06", "program": "VASP 6.6.1", "values": {"formation energy": -2.801}, "minus_measured": {"formation energy": 0.317}, "volume_above_measured_percent": -0.6}, {"method": "HSE06+D3", "program": "our DFT code", "values": {"formation energy": -2.959}, "minus_measured": {"formation energy": 0.159}, "volume_above_measured_percent": -4.3, "vCPU_hours": 0.073, "longest_run": "Our DFT code, HSE06+D3 relaxation (2 atoms, 6×6×6 k-mesh, 5 steps): 9 s on 16 vCPUs (Intel Xeon)"}, {"method": "HSEsol", "program": "our DFT code", "values": {"formation energy": -2.889}, "minus_measured": {"formation energy": 0.229}, "volume_above_measured_percent": -2.7, "vCPU_hours": 0.037, "longest_run": "Our DFT code, HSEsol relaxation (2 atoms, 6×6×6 k-mesh, 4 steps): 4 s on 16 vCPUs (Intel Xeon)"}, {"method": "PBE0", "program": "our DFT code", "values": {"formation energy": -2.815}, "minus_measured": {"formation energy": 0.303}, "volume_above_measured_percent": -0.7, "vCPU_hours": 0.033, "longest_run": "Our DFT code, PBE0 relaxation (2 atoms, 6×6×6 k-mesh, 4 steps): 4 s on 16 vCPUs (Intel Xeon)"}, {"method": "r²SCAN0", "program": "our DFT code", "values": {"formation energy": -3.016}, "minus_measured": {"formation energy": 0.102}, "volume_above_measured_percent": -2.6, "vCPU_hours": 0.056, "longest_run": "Our DFT code, r²SCAN0 relaxation (2 atoms, 6×6×6 k-mesh, 4 steps): 6 s on 16 vCPUs (Intel Xeon)"}, {"method": "r²SCANh", "program": "our DFT code", "values": {"formation energy": -2.991}, "minus_measured": {"formation energy": 0.127}, "volume_above_measured_percent": -1.4, "vCPU_hours": 0.048, "longest_run": "Our DFT code, r²SCANh relaxation (2 atoms, 6×6×6 k-mesh, 4 steps): 6 s on 16 vCPUs (Intel Xeon)"}], "the RPA": [{"method": "RPA", "program": "VASP 6.6.1", "structure_from": "r²SCAN", "uncertainty_of_the_calculation": {"formation energy": 0.03, "cohesive energy": 0.05}, "notes": ["The RPA's orbitals, r²SCAN's and not PBEsol's, were chosen here partly because they matched measured energies and volumes slightly better, in tests that may have included this crystal."], "values": {"formation energy": -3.07, "cohesive energy": 4.98}, "minus_measured": {"formation energy": 0.05, "cohesive energy": -0.22}}], "quantum Monte Carlo and coupled clusters": [{"method": "AFQMC", "program": "Our DFT code; VASP 6.6.1", "structure_from": "r²SCAN", "uncertainty_of_the_calculation": {"cohesive energy": 0.06}, "notes": ["Our DFT code calculated the energy by auxiliary-field quantum Monte Carlo (AFQMC) for the structure that r²SCAN relaxed, in a supercell of 8 atoms at one k-point, with a basis made from PBEsol's orbitals. VASP carried it to the infinite crystal by the random-phase approximation (RPA) on Hartree–Fock orbitals."], "values": {"cohesive energy": 5.18}, "minus_measured": {"cohesive energy": -0.02}}, {"method": "diffusion Monte Carlo", "program": "QMCPACK 4.4.0; Quantum ESPRESSO 7.5", "structure_from": "r²SCAN", "uncertainty_of_the_calculation": {"cohesive energy": 0.07}, "values": {"cohesive energy": 5.14}, "minus_measured": {"cohesive energy": -0.06}, "notes_on_the_results": {"notes": ["The walks' statistics alone give an error of 0.016. In our tests this set-up bound four binary compounds of Mg or Al too weakly, by 0.05 to 0.12 eV per atom, so the cohesive energy of MgO may be too low by about that much."]}}]}, "without_a_value": [{"methods": ["AM05 in VASP"], "why": "It ran, and gave no value of this that we count. Its report says: Elemental O couldn't be calculated in AM05, so there is no formation energy."}, {"methods": ["r²SCAN-L in VASP"], "why": "Our set-up doesn't run it."}, {"methods": ["OFR2 in VASP"], "why": "Our set-up doesn't run it."}]}